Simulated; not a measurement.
{"formula": "Hf", "space_group": "P6_3/mmc", "property": "stiffness", "units": {"bulk modulus": "GPa", "isotropic shear modulus": "GPa", "isotropic Young's modulus": "GPa", "elastic constant C₁₁": "GPa", "elastic constant C₁₂": "GPa", "elastic constant C₁₃": "GPa", "elastic constant C₃₃": "GPa", "elastic constant C₄₄": "GPa"}, "notes": ["Crystals usually soften as they warm, so a modulus that is measured at room temperature tends to lie below the true one at 0 K.", "The starting structure is a measured one from the Crystallography Open Database, with 2 atoms in the primitive cell.", "A method without structure_from relaxed the crystal itself. Its time sums all of its runs on this crystal, with any search of magnetic orders. A method with structure_from starts from that ground state, whose runs its time leaves out, and so does one with relaxed_again_from, which then relaxes the crystal by its own method. Runs on elements and free atoms, which many crystals share, are mostly left out too. Machines differ, so like runs' times can differ severalfold. K-points are counted before symmetry."], "notes_on_several_methods": [{"methods": ["B3LYP", "PBE0", "r²SCAN0", "r²SCANh"], "note": "With unscreened exchange a metal's shear constants may be further off."}], "caution": "Some of these results are doubtful; see the notes after them.", "measured": [{"quantity": "bulk modulus", "value": 110.4, "conditions": "at room temperature, by ultrasonic interferometry", "source": "Qi et al., 2016"}, {"quantity": "isotropic shear modulus", "value": 54.7, "conditions": "at room temperature, by ultrasonic interferometry", "source": "Qi et al., Journal of Applied Physics, 2016"}, {"quantity": "isotropic Young's modulus", "value": 142.9, "conditions": "at room temperature, from the elastic constants, on a single crystal", "source": "assessed by Tromans, International Journal of Research and Reviews in Applied Sciences, 2011"}, {"quantity": "isotropic Poisson's ratio", "value": 0.281, "conditions": "at room temperature, from the elastic constants, on a single crystal", "source": "assessed by Tromans, International Journal of Research and Reviews in Applied Sciences, 2011"}, {"quantity": "elastic constant C₁₁", "value": 181.1, "conditions": "at room temperature, on a single crystal", "source": "quoted by Yousefpour and Bhattacharya, arXiv:2612.09144, 2026"}, {"quantity": "elastic constant C₁₂", "value": 77.2, "conditions": "at room temperature, on a single crystal", "source": "quoted by Yousefpour and Bhattacharya, arXiv:2612.09144, 2026"}, {"quantity": "elastic constant C₁₃", "value": 66.1, "conditions": "at room temperature, on a single crystal", "source": "quoted by Yousefpour and Bhattacharya, arXiv:2612.09144, 2026"}, {"quantity": "elastic constant C₃₃", "value": 196.9, "conditions": "at room temperature, on a single crystal", "source": "quoted by Yousefpour and Bhattacharya, arXiv:2612.09144, 2026"}, {"quantity": "elastic constant C₄₄", "value": 55.7, "conditions": "at room temperature, on a single crystal", "source": "quoted by Yousefpour and Bhattacharya, arXiv:2612.09144, 2026"}, {"quantity": "slope of the bulk modulus with pressure", "value": 3.29, "conditions": "by high-pressure x-ray diffraction", "source": "quoted by Pandey et al., arXiv:1405.0345, 2014"}], "calculated": {"learned potentials": [{"method": "PET-MAD, Reuss's bound at 300 K, on a structure that the potential relaxed and DFT didn't", "program": "the learned potential PET-MAD", "relaxed_again_from": "r²SCAN", "calculation": "quasi-harmonic phonons in a learned potential", "values": {"bulk modulus": 79.8}, "details": {"bulk modulus": "and 80.7 at 0 K without vibrations"}, "minus_measured": {"bulk modulus": -30.6}, "vCPU_hours": 0.044, "longest_run": "The learned potential PET-MAD, relaxation, and quasi-harmonic phonons in supercells (2-atom unit cell): 30 s on 4 vCPUs (AMD EPYC)"}, {"method": "PET-OMAD, Reuss's bound at 300 K, on a structure that the potential relaxed and DFT didn't", "program": "the learned potential PET-OMAD", "relaxed_again_from": "r²SCAN", "calculation": "quasi-harmonic phonons in a learned potential", "values": {"bulk modulus": 93.2}, "details": {"bulk modulus": "and 94.8 at 0 K without vibrations"}, "minus_measured": {"bulk modulus": -17.2}, "vCPU_hours": 0.034, "longest_run": "The learned potential PET-OMAD, relaxation, and quasi-harmonic phonons in supercells (2-atom unit cell): 22 s on 4 vCPUs (AMD EPYC)"}, {"method": "PET-OMat, Reuss's bound at 300 K, on a structure that the potential relaxed and DFT didn't", "program": "the learned potential PET-OMat", "relaxed_again_from": "r²SCAN", "calculation": "quasi-harmonic phonons in a learned potential", "values": {"bulk modulus": 103}, "details": {"bulk modulus": "and 105.5 at 0 K without vibrations"}, "minus_measured": {"bulk modulus": -7}, "vCPU_hours": 0.037, "longest_run": "The learned potential PET-OMat, relaxation, and quasi-harmonic phonons in supercells (2-atom unit cell): 24 s on 4 vCPUs (AMD EPYC)"}], "the local density approximation": [{"method": "LDA", "program": "our DFT code", "structure_from": "LDA", "calculation": "small strains", "values": {"bulk modulus": 120, "isotropic shear modulus": 53.5, "isotropic Young's modulus": 140, "isotropic Poisson's ratio": 0.307, "elastic constant C₁₁": 193, "elastic constant C₁₂": 78.8, "elastic constant C₁₃": 81.7, "elastic constant C₃₃": 215, "elastic constant C₄₄": 46.4}, "minus_measured": {"bulk modulus": 10, "isotropic shear modulus": -1.2, "isotropic Young's modulus": -3, "isotropic Poisson's ratio": 0.026, "elastic constant C₁₁": 12, "elastic constant C₁₂": 1.6, "elastic constant C₁₃": 15.6, "elastic constant C₃₃": 18, "elastic constant C₄₄": -9.3}, "vCPU_hours": 0.21, "longest_run": "Our DFT code, LDA relaxation in a fixed cell for the elastic constants (2 atoms, 11,492 k-points, 3 steps): 22 s on 16 vCPUs (AMD EPYC)"}], "GGAs": [{"method": "AM05", "program": "VASP 6.6.1", "structure_from": "AM05", "calculation": "small strains", "values": {"bulk modulus": 114, "isotropic shear modulus": 57.5, "isotropic Young's modulus": 148, "isotropic Poisson's ratio": 0.285, "elastic constant C₁₁": 191, "elastic constant C₁₂": 74.4, "elastic constant C₁₃": 72.7, "elastic constant C₃₃": 208, "elastic constant C₄₄": 53.4}, "minus_measured": {"bulk modulus": 4, "isotropic shear modulus": 2.8, "isotropic Young's modulus": 5, "isotropic Poisson's ratio": 0.004, "elastic constant C₁₁": 10, "elastic constant C₁₂": -2.8, "elastic constant C₁₃": 6.6, "elastic constant C₃₃": 11, "elastic constant C₄₄": -2.3}}, {"method": "BLYP", "program": "our DFT code", "structure_from": "BLYP", "calculation": "small strains", "values": {"bulk modulus": 102, "isotropic shear modulus": 48.9, "isotropic Young's modulus": 127, "isotropic Poisson's ratio": 0.294, "elastic constant C₁₁": 167, "elastic constant C₁₂": 66.7, "elastic constant C₁₃": 69.2, "elastic constant C₃₃": 178, "elastic constant C₄₄": 46.3}, "minus_measured": {"bulk modulus": -8, "isotropic shear modulus": -5.8, "isotropic Young's modulus": -16, "isotropic Poisson's ratio": 0.013, "elastic constant C₁₁": -14, "elastic constant C₁₂": -10.5, "elastic constant C₁₃": 3.1, "elastic constant C₃₃": -19, "elastic constant C₄₄": -9.4}, "vCPU_hours": 0.47, "longest_run": "Our DFT code, BLYP relaxation in a fixed cell for the elastic constants (2 atoms, 10,000 k-points, 4 steps): 57 s on 16 vCPUs (Intel Xeon)"}, {"method": "PBE", "program": "our DFT code", "structure_from": "PBE", "calculation": "small strains", "values": {"bulk modulus": 107, "isotropic shear modulus": 55.9, "isotropic Young's modulus": 143, "isotropic Poisson's ratio": 0.278, "elastic constant C₁₁": 181, "elastic constant C₁₂": 69.4, "elastic constant C₁₃": 67.6, "elastic constant C₃₃": 195, "elastic constant C₄₄": 53.3}, "minus_measured": {"bulk modulus": -3, "isotropic shear modulus": 1.2, "isotropic Young's modulus": 0, "isotropic Poisson's ratio": -0.003, "elastic constant C₁₁": 0, "elastic constant C₁₂": -7.8, "elastic constant C₁₃": 1.5, "elastic constant C₃₃": -2, "elastic constant C₄₄": -2.4}, "vCPU_hours": 0.35, "longest_run": "Our DFT code, PBE relaxation in a fixed cell for the elastic constants (2 atoms, 10,000 k-points, 3 steps): 52 s on 16 vCPUs (Intel Xeon)"}, {"method": "PBEsol", "program": "our DFT code", "structure_from": "PBEsol", "calculation": "small strains", "values": {"bulk modulus": 114, "isotropic shear modulus": 56.4, "isotropic Young's modulus": 145, "isotropic Poisson's ratio": 0.287, "elastic constant C₁₁": 188, "elastic constant C₁₂": 73.6, "elastic constant C₁₃": 73.3, "elastic constant C₃₃": 206, "elastic constant C₄₄": 52.2}, "minus_measured": {"bulk modulus": 4, "isotropic shear modulus": 1.7, "isotropic Young's modulus": 2, "isotropic Poisson's ratio": 0.006, "elastic constant C₁₁": 7, "elastic constant C₁₂": -3.6, "elastic constant C₁₃": 7.2, "elastic constant C₃₃": 9, "elastic constant C₄₄": -3.5}, "vCPU_hours": 0.25, "longest_run": "Our DFT code, PBEsol relaxation in a fixed cell for the elastic constants (2 atoms, 11,492 k-points, 3 steps): 28 s on 16 vCPUs (AMD EPYC)"}, {"method": "PBEsol, Reuss's bound at 300 K, on the crystal relaxed again in that", "program": "Our DFT code; the learned potential PET-OMAD; the learned potential PET-MAD; the learned potential PET-OMat", "relaxed_again_from": "r²SCAN", "calculation": "quasi-harmonic phonons", "notes": ["Learned potentials only chose its wavevectors and screened its stability."], "values": {"bulk modulus": 111}, "details": {"bulk modulus": "and 113.0 at 0 K without vibrations"}, "minus_measured": {"bulk modulus": 1}, "vCPU_hours": 0.42, "longest_run": "Our DFT code, PBEsol single point (8 atoms, 198 k-points): 32 s on 4 vCPUs (AMD EPYC)"}, {"method": "revPBE", "program": "our DFT code", "structure_from": "revPBE", "calculation": "small strains", "values": {"bulk modulus": 103, "isotropic shear modulus": 55.8, "isotropic Young's modulus": 142, "isotropic Poisson's ratio": 0.271, "elastic constant C₁₁": 177, "elastic constant C₁₂": 66.8, "elastic constant C₁₃": 63.7, "elastic constant C₃₃": 189, "elastic constant C₄₄": 54.1}, "minus_measured": {"bulk modulus": -7, "isotropic shear modulus": 1.1, "isotropic Young's modulus": -1, "isotropic Poisson's ratio": -0.01, "elastic constant C₁₁": -4, "elastic constant C₁₂": -10.4, "elastic constant C₁₃": -2.4, "elastic constant C₃₃": -8, "elastic constant C₄₄": -1.6}, "vCPU_hours": 0.22, "longest_run": "Our DFT code, revPBE relaxation in a fixed cell for the elastic constants (2 atoms, 10,000 k-points, 3 steps): 25 s on 16 vCPUs (AMD EPYC)"}, {"method": "RPBE", "program": "our DFT code", "structure_from": "RPBE", "calculation": "small strains", "values": {"bulk modulus": 102, "isotropic shear modulus": 55.8, "isotropic Young's modulus": 142, "isotropic Poisson's ratio": 0.269, "elastic constant C₁₁": 175, "elastic constant C₁₂": 65.9, "elastic constant C₁₃": 62.3, "elastic constant C₃₃": 187, "elastic constant C₄₄": 54.4}, "minus_measured": {"bulk modulus": -8, "isotropic shear modulus": 1.1, "isotropic Young's modulus": -1, "isotropic Poisson's ratio": -0.012, "elastic constant C₁₁": -6, "elastic constant C₁₂": -11.3, "elastic constant C₁₃": -3.8, "elastic constant C₃₃": -10, "elastic constant C₄₄": -1.3}, "vCPU_hours": 0.36, "longest_run": "Our DFT code, RPBE relaxation in a fixed cell for the elastic constants (2 atoms, 10,000 k-points, 3 steps): 40 s on 16 vCPUs (Intel Xeon)"}], "GGAs with dispersion forces": [{"method": "BEEF-vdW", "program": "VASP 6.6.1", "structure_from": "BEEF-vdW", "calculation": "small strains", "values": {"bulk modulus": 112, "isotropic shear modulus": 58.0, "isotropic Young's modulus": 148, "isotropic Poisson's ratio": 0.279, "elastic constant C₁₁": 189, "elastic constant C₁₂": 74.2, "elastic constant C₁₃": 69.7, "elastic constant C₃₃": 203, "elastic constant C₄₄": 55.5}, "minus_measured": {"bulk modulus": 2, "isotropic shear modulus": 3.3, "isotropic Young's modulus": 5, "isotropic Poisson's ratio": -0.002, "elastic constant C₁₁": 8, "elastic constant C₁₂": -3.0, "elastic constant C₁₃": 3.6, "elastic constant C₃₃": 6, "elastic constant C₄₄": -0.2}}, {"method": "optB86b-vdW", "program": "VASP 6.6.1", "structure_from": "optB86b-vdW", "calculation": "small strains", "values": {"bulk modulus": 114, "isotropic shear modulus": 55.7, "isotropic Young's modulus": 144, "isotropic Poisson's ratio": 0.29, "elastic constant C₁₁": 189, "elastic constant C₁₂": 74.7, "elastic constant C₁₃": 74.2, "elastic constant C₃₃": 204, "elastic constant C₄₄": 51.3}, "minus_measured": {"bulk modulus": 4, "isotropic shear modulus": 1.0, "isotropic Young's modulus": 1, "isotropic Poisson's ratio": 0.009, "elastic constant C₁₁": 8, "elastic constant C₁₂": -2.5, "elastic constant C₁₃": 8.1, "elastic constant C₃₃": 7, "elastic constant C₄₄": -4.4}}, {"method": "optB88-vdW", "program": "VASP 6.6.1", "structure_from": "optB88-vdW", "calculation": "small strains", "values": {"bulk modulus": 113, "isotropic shear modulus": 53.5, "isotropic Young's modulus": 139, "isotropic Poisson's ratio": 0.295, "elastic constant C₁₁": 184, "elastic constant C₁₂": 74.0, "elastic constant C₁₃": 74.9, "elastic constant C₃₃": 199, "elastic constant C₄₄": 49.4}, "minus_measured": {"bulk modulus": 3, "isotropic shear modulus": -1.2, "isotropic Young's modulus": -4, "isotropic Poisson's ratio": 0.014, "elastic constant C₁₁": 3, "elastic constant C₁₂": -3.2, "elastic constant C₁₃": 8.8, "elastic constant C₃₃": 2, "elastic constant C₄₄": -6.3}}, {"method": "PBE+D3", "program": "our DFT code", "structure_from": "PBE+D3", "calculation": "small strains", "values": {"bulk modulus": 112, "isotropic shear modulus": 58.3, "isotropic Young's modulus": 149, "isotropic Poisson's ratio": 0.279, "elastic constant C₁₁": 190, "elastic constant C₁₂": 71.9, "elastic constant C₁₃": 70.1, "elastic constant C₃₃": 206, "elastic constant C₄₄": 54.3}, "minus_measured": {"bulk modulus": 2, "isotropic shear modulus": 3.6, "isotropic Young's modulus": 6, "isotropic Poisson's ratio": -0.002, "elastic constant C₁₁": 9, "elastic constant C₁₂": -5.3, "elastic constant C₁₃": 4.0, "elastic constant C₃₃": 9, "elastic constant C₄₄": -1.4}, "vCPU_hours": 0.27, "longest_run": "Our DFT code, PBE+D3 relaxation in a fixed cell for the elastic constants (2 atoms, 10,816 k-points, 3 steps): 28 s on 16 vCPUs (AMD EPYC)"}, {"method": "rev-vdW-DF2", "program": "VASP 6.6.1", "structure_from": "rev-vdW-DF2", "calculation": "small strains", "values": {"bulk modulus": 113, "isotropic shear modulus": 55.0, "isotropic Young's modulus": 142, "isotropic Poisson's ratio": 0.291, "elastic constant C₁₁": 187, "elastic constant C₁₂": 74.2, "elastic constant C₁₃": 74.0, "elastic constant C₃₃": 203, "elastic constant C₄₄": 50.6}, "minus_measured": {"bulk modulus": 3, "isotropic shear modulus": 0.3, "isotropic Young's modulus": -1, "isotropic Poisson's ratio": 0.01, "elastic constant C₁₁": 6, "elastic constant C₁₂": -3.0, "elastic constant C₁₃": 7.9, "elastic constant C₃₃": 6, "elastic constant C₄₄": -5.1}}, {"method": "revPBE+D3", "program": "our DFT code", "structure_from": "revPBE+D3", "calculation": "small strains", "values": {"bulk modulus": 112, "isotropic shear modulus": 60.3, "isotropic Young's modulus": 153, "isotropic Poisson's ratio": 0.272, "elastic constant C₁₁": 192, "elastic constant C₁₂": 71.3, "elastic constant C₁₃": 67.9, "elastic constant C₃₃": 210, "elastic constant C₄₄": 56.4}, "minus_measured": {"bulk modulus": 2, "isotropic shear modulus": 5.6, "isotropic Young's modulus": 10, "isotropic Poisson's ratio": -0.009, "elastic constant C₁₁": 11, "elastic constant C₁₂": -5.9, "elastic constant C₁₃": 1.8, "elastic constant C₃₃": 13, "elastic constant C₄₄": 0.7}, "vCPU_hours": 0.24, "longest_run": "Our DFT code, revPBE+D3 relaxation in a fixed cell for the elastic constants (2 atoms, 10,816 k-points, 3 steps): 28 s on 16 vCPUs (AMD EPYC)"}, {"method": "rVV10", "program": "VASP 6.6.1", "structure_from": "rVV10", "calculation": "small strains", "values": {"bulk modulus": 112, "isotropic shear modulus": 56.3, "isotropic Young's modulus": 145, "isotropic Poisson's ratio": 0.284, "elastic constant C₁₁": 186, "elastic constant C₁₂": 74.6, "elastic constant C₁₃": 70.9, "elastic constant C₃₃": 202, "elastic constant C₄₄": 53.5}, "minus_measured": {"bulk modulus": 2, "isotropic shear modulus": 1.6, "isotropic Young's modulus": 2, "isotropic Poisson's ratio": 0.003, "elastic constant C₁₁": 5, "elastic constant C₁₂": -2.6, "elastic constant C₁₃": 4.8, "elastic constant C₃₃": 5, "elastic constant C₄₄": -2.2}}, {"method": "vdW-DF-cx", "program": "VASP 6.6.1", "structure_from": "vdW-DF-cx", "calculation": "small strains", "values": {"bulk modulus": 115, "isotropic shear modulus": 56.6, "isotropic Young's modulus": 146, "isotropic Poisson's ratio": 0.289, "elastic constant C₁₁": 191, "elastic constant C₁₂": 75.3, "elastic constant C₁₃": 74.8, "elastic constant C₃₃": 208, "elastic constant C₄₄": 52.2}, "minus_measured": {"bulk modulus": 5, "isotropic shear modulus": 1.9, "isotropic Young's modulus": 3, "isotropic Poisson's ratio": 0.008, "elastic constant C₁₁": 10, "elastic constant C₁₂": -1.9, "elastic constant C₁₃": 8.7, "elastic constant C₃₃": 11, "elastic constant C₄₄": -3.5}}, {"method": "vdW-DF2", "program": "VASP 6.6.1", "structure_from": "vdW-DF2", "calculation": "small strains", "values": {"bulk modulus": 104, "isotropic shear modulus": 51.3, "isotropic Young's modulus": 132, "isotropic Poisson's ratio": 0.289, "elastic constant C₁₁": 172, "elastic constant C₁₂": 69.3, "elastic constant C₁₃": 68.3, "elastic constant C₃₃": 184, "elastic constant C₄₄": 49.0}, "minus_measured": {"bulk modulus": -6, "isotropic shear modulus": -3.4, "isotropic Young's modulus": -11, "isotropic Poisson's ratio": 0.008, "elastic constant C₁₁": -9, "elastic constant C₁₂": -7.9, "elastic constant C₁₃": 2.2, "elastic constant C₃₃": -13, "elastic constant C₄₄": -6.7}}, {"method": "vdW-DF3-opt2", "program": "VASP 6.6.1", "structure_from": "vdW-DF3-opt2", "calculation": "small strains", "values": {"bulk modulus": 114, "isotropic shear modulus": 54.9, "isotropic Young's modulus": 142, "isotropic Poisson's ratio": 0.293, "elastic constant C₁₁": 188, "elastic constant C₁₂": 74.8, "elastic constant C₁₃": 74.6, "elastic constant C₃₃": 203, "elastic constant C₄₄": 50.3}, "minus_measured": {"bulk modulus": 4, "isotropic shear modulus": 0.2, "isotropic Young's modulus": -1, "isotropic Poisson's ratio": 0.012, "elastic constant C₁₁": 7, "elastic constant C₁₂": -2.4, "elastic constant C₁₃": 8.5, "elastic constant C₃₃": 6, "elastic constant C₄₄": -5.4}}], "meta-GGAs": [{"method": "LAK", "program": "VASP 6.6.1", "structure_from": "LAK", "calculation": "small strains", "values": {"bulk modulus": 112, "isotropic shear modulus": 67.6, "isotropic Young's modulus": 169, "isotropic Poisson's ratio": 0.249, "elastic constant C₁₁": 197, "elastic constant C₁₂": 78.6, "elastic constant C₁₃": 58.1, "elastic constant C₃₃": 225, "elastic constant C₄₄": 69.7}, "minus_measured": {"bulk modulus": 2, "isotropic shear modulus": 12.9, "isotropic Young's modulus": 26, "isotropic Poisson's ratio": -0.032, "elastic constant C₁₁": 16, "elastic constant C₁₂": 1.4, "elastic constant C₁₃": -8.0, "elastic constant C₃₃": 28, "elastic constant C₄₄": 14.0}}, {"method": "MS2", "program": "VASP 6.6.1", "structure_from": "MS2", "calculation": "small strains", "values": {"bulk modulus": 116, "isotropic shear modulus": 60.6, "isotropic Young's modulus": 155, "isotropic Poisson's ratio": 0.277, "elastic constant C₁₁": 196, "elastic constant C₁₂": 72.8, "elastic constant C₁₃": 73.5, "elastic constant C₃₃": 211, "elastic constant C₄₄": 57.2}, "minus_measured": {"bulk modulus": 6, "isotropic shear modulus": 5.9, "isotropic Young's modulus": 12, "isotropic Poisson's ratio": -0.004, "elastic constant C₁₁": 15, "elastic constant C₁₂": -4.4, "elastic constant C₁₃": 7.4, "elastic constant C₃₃": 14, "elastic constant C₄₄": 1.5}}, {"method": "OFR2", "program": "VASP 6.6.1", "structure_from": "OFR2", "calculation": "small strains", "values": {"bulk modulus": 114, "isotropic shear modulus": 60.7, "isotropic Young's modulus": 155, "isotropic Poisson's ratio": 0.274, "elastic constant C₁₁": 195, "elastic constant C₁₂": 74.1, "elastic constant C₁₃": 70.6, "elastic constant C₃₃": 208, "elastic constant C₄₄": 57.8}, "minus_measured": {"bulk modulus": 4, "isotropic shear modulus": 6.0, "isotropic Young's modulus": 12, "isotropic Poisson's ratio": -0.007, "elastic constant C₁₁": 14, "elastic constant C₁₂": -3.1, "elastic constant C₁₃": 4.5, "elastic constant C₃₃": 11, "elastic constant C₄₄": 2.1}}, {"method": "revTPSS", "program": "VASP 6.6.1", "structure_from": "revTPSS", "calculation": "small strains", "values": {"bulk modulus": 116, "isotropic shear modulus": 59.3, "isotropic Young's modulus": 152, "isotropic Poisson's ratio": 0.281, "elastic constant C₁₁": 195, "elastic constant C₁₂": 75.6, "elastic constant C₁₃": 72.2, "elastic constant C₃₃": 212, "elastic constant C₄₄": 55.2}, "minus_measured": {"bulk modulus": 6, "isotropic shear modulus": 4.6, "isotropic Young's modulus": 9, "isotropic Poisson's ratio": 0.0, "elastic constant C₁₁": 14, "elastic constant C₁₂": -1.6, "elastic constant C₁₃": 6.1, "elastic constant C₃₃": 15, "elastic constant C₄₄": -0.5}}, {"method": "r²SCAN", "program": "our DFT code", "structure_from": "r²SCAN", "calculation": "small strains", "values": {"bulk modulus": 111, "isotropic shear modulus": 62.0, "isotropic Young's modulus": 157, "isotropic Poisson's ratio": 0.264, "elastic constant C₁₁": 192, "elastic constant C₁₂": 72.5, "elastic constant C₁₃": 65.5, "elastic constant C₃₃": 204, "elastic constant C₄₄": 61.0}, "minus_measured": {"bulk modulus": 1, "isotropic shear modulus": 7.3, "isotropic Young's modulus": 14, "isotropic Poisson's ratio": -0.017, "elastic constant C₁₁": 11, "elastic constant C₁₂": -4.7, "elastic constant C₁₃": -0.6, "elastic constant C₃₃": 7, "elastic constant C₄₄": 5.3}, "vCPU_hours": 1.2, "longest_run": "Our DFT code, r²SCAN relaxation in a fixed cell for the elastic constants (2 atoms, 10,816 k-points, 3 steps): 2.0 min on 16 vCPUs (AMD EPYC)"}, {"method": "r²SCAN", "program": "VASP 6.6.1", "structure_from": "r²SCAN", "calculation": "small strains", "values": {"bulk modulus": 113, "isotropic shear modulus": 62.2, "isotropic Young's modulus": 158, "isotropic Poisson's ratio": 0.267, "elastic constant C₁₁": 196, "elastic constant C₁₂": 74.8, "elastic constant C₁₃": 67.5, "elastic constant C₃₃": 206, "elastic constant C₄₄": 60.9}, "minus_measured": {"bulk modulus": 3, "isotropic shear modulus": 7.5, "isotropic Young's modulus": 15, "isotropic Poisson's ratio": -0.014, "elastic constant C₁₁": 15, "elastic constant C₁₂": -2.4, "elastic constant C₁₃": 1.4, "elastic constant C₃₃": 9, "elastic constant C₄₄": 5.2}}, {"method": "r²SCAN+D3", "program": "our DFT code", "structure_from": "r²SCAN+D3", "calculation": "small strains", "values": {"bulk modulus": 113, "isotropic shear modulus": 63.1, "isotropic Young's modulus": 159, "isotropic Poisson's ratio": 0.264, "elastic constant C₁₁": 196, "elastic constant C₁₂": 73.5, "elastic constant C₁₃": 66.5, "elastic constant C₃₃": 208, "elastic constant C₄₄": 61.5}, "minus_measured": {"bulk modulus": 3, "isotropic shear modulus": 8.4, "isotropic Young's modulus": 16, "isotropic Poisson's ratio": -0.017, "elastic constant C₁₁": 15, "elastic constant C₁₂": -3.7, "elastic constant C₁₃": 0.4, "elastic constant C₃₃": 11, "elastic constant C₄₄": 5.8}, "vCPU_hours": 0.68, "longest_run": "Our DFT code, r²SCAN+D3 relaxation in a fixed cell for the elastic constants (2 atoms, 10,816 k-points, 3 steps): 76 s on 16 vCPUs (AMD EPYC)"}, {"method": "r²SCAN+D4", "program": "our DFT code", "structure_from": "r²SCAN+D4", "calculation": "small strains", "values": {"bulk modulus": 111, "isotropic shear modulus": 62.3, "isotropic Young's modulus": 157, "isotropic Poisson's ratio": 0.264, "elastic constant C₁₁": 194, "elastic constant C₁₂": 72.9, "elastic constant C₁₃": 65.9, "elastic constant C₃₃": 205, "elastic constant C₄₄": 61.1}, "minus_measured": {"bulk modulus": 1, "isotropic shear modulus": 7.6, "isotropic Young's modulus": 14, "isotropic Poisson's ratio": -0.017, "elastic constant C₁₁": 13, "elastic constant C₁₂": -4.3, "elastic constant C₁₃": -0.2, "elastic constant C₃₃": 8, "elastic constant C₄₄": 5.4}, "vCPU_hours": 0.53, "longest_run": "Our DFT code, r²SCAN+D4 relaxation in a fixed cell for the elastic constants (2 atoms, 10,816 k-points, 3 steps): 54 s on 16 vCPUs (AMD EPYC)"}, {"method": "r²SCAN+rVV10", "program": "our DFT code", "structure_from": "r²SCAN+rVV10", "calculation": "small strains", "values": {"bulk modulus": 113, "isotropic shear modulus": 62.8, "isotropic Young's modulus": 159, "isotropic Poisson's ratio": 0.265, "elastic constant C₁₁": 196, "elastic constant C₁₂": 73.8, "elastic constant C₁₃": 66.7, "elastic constant C₃₃": 208, "elastic constant C₄₄": 61.4}, "minus_measured": {"bulk modulus": 3, "isotropic shear modulus": 8.1, "isotropic Young's modulus": 16, "isotropic Poisson's ratio": -0.016, "elastic constant C₁₁": 15, "elastic constant C₁₂": -3.4, "elastic constant C₁₃": 0.6, "elastic constant C₃₃": 11, "elastic constant C₄₄": 5.7}, "vCPU_hours": 0.77, "longest_run": "Our DFT code, r²SCAN+rVV10 relaxation in a fixed cell for the elastic constants (2 atoms, 10,816 k-points, 3 steps): 1.8 min on 16 vCPUs (Intel Xeon)"}, {"method": "r²SCAN, Reuss's bound at 300 K", "program": "Our DFT code; the learned potential PET-OMAD; the learned potential PET-MAD; the learned potential PET-OMat", "structure_from": "r²SCAN", "calculation": "quasi-harmonic phonons", "notes": ["Learned potentials only chose its wavevectors and screened its stability."], "values": {"bulk modulus": 109}, "details": {"bulk modulus": "and 110.3 at 0 K without vibrations"}, "minus_measured": {"bulk modulus": -1}, "vCPU_hours": 0.67, "longest_run": "Our DFT code, r²SCAN single point (8 atoms, 180 k-points): 67 s on 4 vCPUs (AMD EPYC)"}, {"method": "SCAN", "program": "VASP 6.6.1", "structure_from": "SCAN", "calculation": "small strains", "values": {"bulk modulus": 113, "isotropic shear modulus": 54.0, "isotropic Young's modulus": 140, "isotropic Poisson's ratio": 0.294, "elastic constant C₁₁": 186, "elastic constant C₁₂": 74.1, "elastic constant C₁₃": 74.7, "elastic constant C₃₃": 200, "elastic constant C₄₄": 49.3}, "minus_measured": {"bulk modulus": 3, "isotropic shear modulus": -0.7, "isotropic Young's modulus": -3, "isotropic Poisson's ratio": 0.013, "elastic constant C₁₁": 5, "elastic constant C₁₂": -3.1, "elastic constant C₁₃": 8.6, "elastic constant C₃₃": 3, "elastic constant C₄₄": -6.4}}], "hybrid functionals": [{"method": "B3LYP", "program": "our DFT code", "structure_from": "B3LYP", "calculation": "small strains in a hybrid", "notes": ["Our DFT code strained the relaxed crystal in B3LYP. Its stresses are corrected for a coarse k-mesh by runs of r²SCAN."], "caution": "Some of these results are doubtful; see the notes after them.", "values": {"bulk modulus": 109, "isotropic shear modulus": 66.9, "isotropic Young's modulus": 167, "isotropic Poisson's ratio": 0.245, "elastic constant C₁₁": 197, "elastic constant C₁₂": 64.3, "elastic constant C₁₃": 64.6, "elastic constant C₃₃": 197, "elastic constant C₄₄": 68.0}, "minus_measured": {"bulk modulus": -1, "isotropic shear modulus": 12.2, "isotropic Young's modulus": 24, "isotropic Poisson's ratio": -0.036, "elastic constant C₁₁": 16, "elastic constant C₁₂": -12.9, "elastic constant C₁₃": -1.5, "elastic constant C₃₃": 0, "elastic constant C₄₄": 12.3}, "vCPU_hours": 16, "longest_run": "Our DFT code, B3LYP relaxation in a fixed cell for the elastic constants (2 atoms, 1,152 k-points, 7 steps): 19 min on 16 vCPUs (AMD EPYC)", "notes_on_the_results": {"notes": ["With 1,764 k-points on the coarse mesh in place of 1,152, the bulk and shear moduli are 108 and 67.4 GPa, and single strains' stiffnesses move by up to 4%."]}}, {"method": "HSE06", "program": "our DFT code", "structure_from": "HSE06", "calculation": "small strains in HSE06", "notes": ["Our DFT code strained the relaxed crystal in HSE06. Its stresses are corrected for a coarse k-mesh by runs of r²SCAN."], "caution": "Some of these results are doubtful; see the notes after them.", "values": {"bulk modulus": 111, "isotropic shear modulus": 72.1, "isotropic Young's modulus": 178, "isotropic Poisson's ratio": 0.233, "elastic constant C₁₁": 204, "elastic constant C₁₂": 67.7, "elastic constant C₁₃": 60.4, "elastic constant C₃₃": 214, "elastic constant C₄₄": 74.4}, "minus_measured": {"bulk modulus": 1, "isotropic shear modulus": 17.4, "isotropic Young's modulus": 35, "isotropic Poisson's ratio": -0.048, "elastic constant C₁₁": 23, "elastic constant C₁₂": -9.5, "elastic constant C₁₃": -5.7, "elastic constant C₃₃": 17, "elastic constant C₄₄": 18.7}, "vCPU_hours": 5.1, "longest_run": "Our DFT code, HSE06 relaxation in a fixed cell for the elastic constants (2 atoms, 1,152 k-points, 3 steps): 4.2 min on 16 vCPUs (AMD EPYC)", "notes_on_the_results": {"notes": ["With 1,764 k-points on the coarse mesh in place of 1,152, the bulk and shear moduli are 111 and 71.7 GPa, and single strains' stiffnesses move by up to 2%."]}}, {"method": "HSE06+D3", "program": "our DFT code", "structure_from": "HSE06+D3", "calculation": "small strains in HSE06", "notes": ["Our DFT code strained the relaxed crystal in HSE06+D3. Its stresses are corrected for a coarse k-mesh by runs of r²SCAN+rVV10."], "caution": "Some of these results are doubtful; see the notes after them.", "values": {"bulk modulus": 118, "isotropic shear modulus": 76.8, "isotropic Young's modulus": 189, "isotropic Poisson's ratio": 0.232, "elastic constant C₁₁": 218, "elastic constant C₁₂": 70.7, "elastic constant C₁₃": 63.9, "elastic constant C₃₃": 226, "elastic constant C₄₄": 78.3}, "minus_measured": {"bulk modulus": 8, "isotropic shear modulus": 22.1, "isotropic Young's modulus": 46, "isotropic Poisson's ratio": -0.049, "elastic constant C₁₁": 37, "elastic constant C₁₂": -6.5, "elastic constant C₁₃": -2.2, "elastic constant C₃₃": 29, "elastic constant C₄₄": 22.6}, "vCPU_hours": 4.5, "longest_run": "Our DFT code, HSE06+D3 relaxation in a fixed cell for the elastic constants (2 atoms, 1,152 k-points, 2 steps): 3.4 min on 16 vCPUs (AMD EPYC)", "notes_on_the_results": {"notes": ["With 1,764 k-points on the coarse mesh in place of 1,152, the bulk and shear moduli are 117 and 76.7 GPa, and single strains' stiffnesses move by up to 1%."]}}, {"method": "HSEsol", "program": "our DFT code", "structure_from": "HSEsol", "calculation": "small strains in a hybrid", "notes": ["Our DFT code strained the relaxed crystal in HSEsol. Its stresses are corrected for a coarse k-mesh by runs of r²SCAN."], "caution": "Some of these results are doubtful; see the notes after them.", "values": {"bulk modulus": 115, "isotropic shear modulus": 72.7, "isotropic Young's modulus": 180, "isotropic Poisson's ratio": 0.24, "elastic constant C₁₁": 210, "elastic constant C₁₂": 69.8, "elastic constant C₁₃": 65.5, "elastic constant C₃₃": 216, "elastic constant C₄₄": 74.0}, "minus_measured": {"bulk modulus": 5, "isotropic shear modulus": 18.0, "isotropic Young's modulus": 37, "isotropic Poisson's ratio": -0.041, "elastic constant C₁₁": 29, "elastic constant C₁₂": -7.4, "elastic constant C₁₃": -0.6, "elastic constant C₃₃": 19, "elastic constant C₄₄": 18.3}, "vCPU_hours": 6.9, "longest_run": "Our DFT code, HSEsol single point for the elastic constants (2 atoms, 1,764 k-points): 5.2 min on 16 vCPUs (Intel Xeon)", "notes_on_the_results": {"notes": ["With 1,764 k-points on the coarse mesh in place of 1,152, the bulk and shear moduli are 115 and 72.6 GPa, and single strains' stiffnesses move by up to 1%."]}}, {"method": "PBE0", "program": "our DFT code", "structure_from": "PBE0", "calculation": "small strains in a hybrid", "notes": ["Our DFT code strained the relaxed crystal in PBE0. Its stresses are corrected for a coarse k-mesh by runs of r²SCAN."], "caution": "Some of these results are doubtful; see the notes after them.", "values": {"bulk modulus": 115, "isotropic shear modulus": 79.0, "isotropic Young's modulus": 193, "isotropic Poisson's ratio": 0.22, "elastic constant C₁₁": 215, "elastic constant C₁₂": 65.3, "elastic constant C₁₃": 59.0, "elastic constant C₃₃": 236, "elastic constant C₄₄": 79.5}, "minus_measured": {"bulk modulus": 5, "isotropic shear modulus": 24.3, "isotropic Young's modulus": 50, "isotropic Poisson's ratio": -0.061, "elastic constant C₁₁": 34, "elastic constant C₁₂": -11.9, "elastic constant C₁₃": -7.1, "elastic constant C₃₃": 39, "elastic constant C₄₄": 23.8}, "vCPU_hours": 16, "longest_run": "Our DFT code, PBE0 relaxation in a fixed cell for the elastic constants (2 atoms, 1,152 k-points, 8 steps): 21 min on 16 vCPUs (AMD EPYC)", "notes_on_the_results": {"notes": ["With 1,764 k-points on the coarse mesh in place of 1,152, the bulk and shear moduli are 113 and 77.4 GPa, and single strains' stiffnesses move by up to 6%."]}}, {"method": "r²SCAN0", "program": "our DFT code", "structure_from": "r²SCAN0", "calculation": "small strains in a hybrid", "notes": ["Our DFT code strained the relaxed crystal in r²SCAN0. Its stresses are corrected for a coarse k-mesh by runs of r²SCAN."], "caution": "Some of these results are doubtful; see the notes after them.", "values": {"bulk modulus": 117, "isotropic shear modulus": 81.5, "isotropic Young's modulus": 198, "isotropic Poisson's ratio": 0.218, "elastic constant C₁₁": 220, "elastic constant C₁₂": 67.8, "elastic constant C₁₃": 58.4, "elastic constant C₃₃": 248, "elastic constant C₄₄": 82.3}, "minus_measured": {"bulk modulus": 7, "isotropic shear modulus": 26.8, "isotropic Young's modulus": 55, "isotropic Poisson's ratio": -0.063, "elastic constant C₁₁": 39, "elastic constant C₁₂": -9.4, "elastic constant C₁₃": -7.7, "elastic constant C₃₃": 51, "elastic constant C₄₄": 26.6}, "vCPU_hours": 14, "longest_run": "Our DFT code, r²SCAN0 relaxation in a fixed cell for the elastic constants (2 atoms, 1,152 k-points, 8 steps): 21 min on 16 vCPUs (AMD EPYC)", "notes_on_the_results": {"notes": ["With 1,764 k-points on the coarse mesh in place of 1,152, the bulk and shear moduli are 116 and 79.4 GPa, and single strains' stiffnesses move by up to 8%."]}}, {"method": "r²SCANh", "program": "our DFT code", "structure_from": "r²SCANh", "calculation": "small strains in a hybrid", "notes": ["Our DFT code strained the relaxed crystal in r²SCANh. Its stresses are corrected for a coarse k-mesh by runs of r²SCAN."], "caution": "Some of these results are doubtful; see the notes after them.", "values": {"bulk modulus": 112, "isotropic shear modulus": 70.2, "isotropic Young's modulus": 174, "isotropic Poisson's ratio": 0.241, "elastic constant C₁₁": 204, "elastic constant C₁₂": 68.9, "elastic constant C₁₃": 62.9, "elastic constant C₃₃": 212, "elastic constant C₄₄": 70.9}, "minus_measured": {"bulk modulus": 2, "isotropic shear modulus": 15.5, "isotropic Young's modulus": 31, "isotropic Poisson's ratio": -0.04, "elastic constant C₁₁": 23, "elastic constant C₁₂": -8.3, "elastic constant C₁₃": -3.2, "elastic constant C₃₃": 15, "elastic constant C₄₄": 15.2}, "vCPU_hours": 10, "longest_run": "Our DFT code, r²SCANh relaxation in a fixed cell for the elastic constants (2 atoms, 1,152 k-points, 3 steps): 12 min on 16 vCPUs (AMD EPYC)", "notes_on_the_results": {"notes": ["With 1,764 k-points on the coarse mesh in place of 1,152, the bulk and shear moduli are 112 and 69.7 GPa, and single strains' stiffnesses move by up to 3%."]}}], "the RPA": [{"method": "RPA", "program": "VASP 6.6.1; our DFT code", "structure_from": "r²SCAN", "calculation": "the RPA on the bulk modulus", "uncertainty_of_the_calculation": {"bulk modulus": 11}, "values": {"bulk modulus": 113}, "minus_measured": {"bulk modulus": 3}}]}, "without_a_value": [{"methods": ["AFQMC on the volume, on r²SCAN in our DFT code"], "why": "Our set-up doesn't run it: AFQMC isn't set up for Hf, for want of an atomic dataset with which its Hartree–Fock and RPA parts are known to be sound."}], "notes_on_the_results": {"notes_on_several_methods": [{"methods": ["B3LYP", "HSE06", "HSE06+D3", "HSEsol", "PBE0", "r²SCAN0", "r²SCANh"], "note": "r²SCAN has next to no gap there, so that correction is rough."}]}}